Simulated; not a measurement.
{"formula": "BeO", "space_group": "P6_3mc", "property": "thermal expansion", "units": {"linear thermal expansion": "10⁻⁶/K", "linear thermal expansion along c": "10⁻⁶/K", "linear thermal expansion in the basal plane": "10⁻⁶/K"}, "notes": ["The starting structure is a measured one from the Crystallography Open Database, with 4 atoms in the primitive cell.", "A method without structure_from relaxed the crystal itself. Its time sums all of its runs on this crystal, with any search of magnetic orders. A method with structure_from starts from that ground state, whose runs its time leaves out, and so does one with relaxed_again_from, which then relaxes the crystal by its own method. Runs on elements and free atoms, which many crystals share, are mostly left out too. Machines differ, so like runs' times can differ severalfold. K-points are counted before symmetry."], "notes_on_several_methods": [{"methods": "all", "note": "This first-order formula was chosen here over the full quasi-harmonic one because it matched measured expansions better, and this crystal may have been among those compared."}], "measured": [{"quantity": "linear thermal expansion", "value": 5.65, "conditions": "at room temperature", "source": "quoted by Schick et al., arXiv:1701.03966, 2017"}, {"quantity": "linear thermal expansion along c", "value": 7.3, "conditions": "give or take 0.7, along c, from 293 to 793 K, by x-ray diffraction, on a powder", "source": "Bayer, Proceedings of the British Ceramic Society, 1973", "remark": "Expansion usually quickens as a crystal warms, so a value that takes in higher temperatures tends to lie above the one at 300 K."}, {"quantity": "linear thermal expansion in the basal plane", "value": 8.2, "conditions": "give or take 0.8, in the basal plane, from 293 to 793 K, by x-ray diffraction, on a powder", "source": "Bayer, Proceedings of the British Ceramic Society, 1973", "remark": "Expansion usually quickens as a crystal warms, so a value that takes in higher temperatures tends to lie above the one at 300 K."}], "calculated": {"learned potentials": [{"method": "PET-MAD, quasi-harmonic to first order, on a structure that the potential relaxed and DFT didn't, at 300 K", "program": "the learned potential PET-MAD", "relaxed_again_from": "r²SCAN", "calculation": "quasi-harmonic phonons in a learned potential", "qualified_as": {"linear thermal expansion": "a mean over directions"}, "values": {"linear thermal expansion": 4.87, "linear thermal expansion along c": 4.4, "linear thermal expansion in the basal plane": 5.1}, "minus_measured": {"linear thermal expansion": -0.78}, "vCPU_hours": 0.1, "longest_run": "The learned potential PET-MAD, relaxation, and quasi-harmonic phonons in supercells (4-atom unit cell): 79 s on 4 vCPUs (AMD EPYC)", "notes_on_the_results": {"notes": ["The axes are those of its cell in P6_3mc, with a = 2.69 and c = 4.37 Å. The values along them are very unsure: the length of our pulls alone can part two equivalent directions by 10 × 10⁻⁶/K, as it did when hcp Zr was treated as orthorhombic. It leaves out electrons, spins, defects, melting and other changes of phase, and any anharmonicity beyond the modes' shift with strain."]}}, {"method": "PET-OMAD, quasi-harmonic to first order, on a structure that the potential relaxed and DFT didn't, at 300 K", "program": "the learned potential PET-OMAD", "relaxed_again_from": "r²SCAN", "calculation": "quasi-harmonic phonons in a learned potential", "qualified_as": {"linear thermal expansion": "a mean over directions"}, "values": {"linear thermal expansion": 5.27, "linear thermal expansion along c": 3.44, "linear thermal expansion in the basal plane": 6.19}, "minus_measured": {"linear thermal expansion": -0.38}, "vCPU_hours": 0.092, "longest_run": "The learned potential PET-OMAD, relaxation, and quasi-harmonic phonons in supercells (4-atom unit cell): 75 s on 4 vCPUs (AMD EPYC)", "notes_on_the_results": {"notes": ["The axes are those of its cell in P6_3mc, with a = 2.69 and c = 4.38 Å. The values along them are very unsure: the length of our pulls alone can part two equivalent directions by 10 × 10⁻⁶/K, as it did when hcp Zr was treated as orthorhombic."]}}, {"method": "PET-OMat, quasi-harmonic to first order, on a structure that the potential relaxed and DFT didn't, at 300 K", "program": "the learned potential PET-OMat", "relaxed_again_from": "r²SCAN", "calculation": "quasi-harmonic phonons in a learned potential", "qualified_as": {"linear thermal expansion": "a mean over directions"}, "values": {"linear thermal expansion": 3.86, "linear thermal expansion along c": 3.85, "linear thermal expansion in the basal plane": 3.86}, "minus_measured": {"linear thermal expansion": -1.79}, "vCPU_hours": 0.08, "longest_run": "The learned potential PET-OMat, relaxation, and quasi-harmonic phonons in supercells (4-atom unit cell): 63 s on 4 vCPUs (AMD EPYC)", "notes_on_the_results": {"notes": ["The axes are those of its cell in P6_3mc, with a = 2.72 and c = 4.42 Å. The values along them are very unsure: the length of our pulls alone can part two equivalent directions by 10 × 10⁻⁶/K, as it did when hcp Zr was treated as orthorhombic. It leaves out electrons, spins, defects, melting and other changes of phase, and any anharmonicity beyond the modes' shift with strain."]}}], "GGAs": [{"method": "PBEsol, quasi-harmonic to first order, at 300 K, on the crystal relaxed again in that", "program": "The DFT code; the learned potential PET-OMAD; the learned potential PET-MAD; the learned potential PET-OMat", "relaxed_again_from": "r²SCAN", "calculation": "quasi-harmonic phonons", "qualified_as": {"linear thermal expansion": "a mean over directions"}, "notes": ["Learned potentials only chose its wavevectors and screened its stability."], "caution": "Some of these results are doubtful; see the notes after them.", "values": {"linear thermal expansion": 4.81, "linear thermal expansion along c": 4.49, "linear thermal expansion in the basal plane": 4.98}, "minus_measured": {"linear thermal expansion": -0.84}, "vCPU_hours": 1.1, "longest_run": "PBEsol single point (16 atoms, 96 k-points): 12 s on 4 vCPUs (Intel Xeon)", "notes_on_the_results": {"notes": ["At 100 K these wavevectors give 0.3, which may be far off, since they stand poorly for the lowest modes."]}}], "meta-GGAs": [{"method": "r²SCAN, quasi-harmonic to first order, at 300 K", "program": "The DFT code; the learned potential PET-OMAD; the learned potential PET-MAD; the learned potential PET-OMat", "structure_from": "r²SCAN", "calculation": "quasi-harmonic phonons", "qualified_as": {"linear thermal expansion": "a mean over directions"}, "notes": ["Learned potentials only chose its wavevectors and screened its stability."], "caution": "Some of these results are doubtful; see the notes after them.", "values": {"linear thermal expansion": 4.7, "linear thermal expansion along c": 4.46, "linear thermal expansion in the basal plane": 4.82}, "minus_measured": {"linear thermal expansion": -0.95}, "vCPU_hours": 2.5, "longest_run": "r²SCAN single point (16 atoms, 96 k-points): 32 s on 4 vCPUs (Intel Xeon)", "notes_on_the_results": {"notes": ["At 100 K these wavevectors give 0.3, which may be far off, since they stand poorly for the lowest modes."]}}]}}